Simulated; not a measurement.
{"formula": "Bi2O2(SeO3)", "space_group": "Aem2", "property": "cell", "units": {"volume": "Å³ per atom", "a": "Å", "b": "Å", "c": "Å"}, "notes": ["The measured volume is a single paper's, mostly at room temperature, and other papers' can differ from it by 1 or 2%.", "A calculated cell leaves out zero-point and thermal expansion, unless its method names them.", "The starting structure is a measured one from the Crystallography Open Database, with 32 atoms in the primitive cell.", "A method without structure_from relaxed the crystal itself. Its time sums all of its runs on this crystal, with any search of magnetic orders. A method with structure_from starts from that ground state, whose runs its time leaves out, and so does one with relaxed_again_from, which then relaxes the crystal by its own method. Runs on elements and free atoms, which many crystals share, are mostly left out too. Machines differ, so like runs' times can differ severalfold. K-points are counted before symmetry."], "measured": [{"quantity": "volume", "value": 15.91, "conditions": "at an unlisted temperature", "source": "Rademacher et al., Zeitschrift für Kristallographie - New Crystal Structures 216, 29, 2001; COD 8100904"}, {"quantity": "a", "value": 11.425, "conditions": "at an unlisted temperature", "source": "Rademacher et al., Zeitschrift für Kristallographie - New Crystal Structures 216, 29, 2001; COD 8100904"}, {"quantity": "b", "value": 16.244, "conditions": "at an unlisted temperature", "source": "Rademacher et al., Zeitschrift für Kristallographie - New Crystal Structures 216, 29, 2001; COD 8100904"}, {"quantity": "c", "value": 5.487, "conditions": "at an unlisted temperature", "source": "Rademacher et al., Zeitschrift für Kristallographie - New Crystal Structures 216, 29, 2001; COD 8100904"}], "calculated": {"the local density approximation": [{"method": "LDA", "program": "dft", "values": {"volume": 15.16, "a": 11.099, "b": 16.118, "c": 5.425}, "minus_measured": {"volume": -0.75, "a": -0.326, "b": -0.126, "c": -0.062}, "volume_above_measured_percent": -4.7, "vCPU_hours": 0.65, "longest_run": "LDA single point (32 atoms, 24 k-points, spin-polarised): 51 s on 4 vCPUs (AMD EPYC)"}], "GGAs": [{"method": "BLYP", "program": "dft", "values": {"volume": 18.09, "a": 11.999, "b": 17.09, "c": 5.647}, "minus_measured": {"volume": 2.18, "a": 0.574, "b": 0.846, "c": 0.16}, "volume_above_measured_percent": 13.7, "vCPU_hours": 0.53, "longest_run": "BLYP relaxation (32 atoms, 16 k-points, 13 steps): 2.0 min on 4 vCPUs (AMD EPYC)"}, {"method": "PBE", "program": "dft", "values": {"volume": 17.02, "a": 11.691, "b": 16.716, "c": 5.572}, "minus_measured": {"volume": 1.11, "a": 0.266, "b": 0.472, "c": 0.085}, "volume_above_measured_percent": 6.9, "vCPU_hours": 0.35, "longest_run": "PBE relaxation (32 atoms, 16 k-points, 11 steps): 1.7 min on 4 vCPUs (AMD EPYC)"}, {"method": "PBEsol", "program": "dft", "values": {"volume": 15.89, "a": 11.327, "b": 16.356, "c": 5.491}, "minus_measured": {"volume": -0.02, "a": -0.098, "b": 0.112, "c": 0.004}, "volume_above_measured_percent": -0.1, "vCPU_hours": 0.64, "longest_run": "PBEsol relaxation (32 atoms, 16 k-points, 9 steps): 88 s on 4 vCPUs (AMD EPYC)"}, {"method": "revPBE", "program": "dft", "values": {"volume": 18.38, "a": 12.282, "b": 17.029, "c": 5.625}, "minus_measured": {"volume": 2.47, "a": 0.857, "b": 0.785, "c": 0.138}, "volume_above_measured_percent": 15.5, "vCPU_hours": 0.47, "longest_run": "revPBE relaxation (32 atoms, 16 k-points, 14 steps): 2.2 min on 4 vCPUs (AMD EPYC)"}, {"method": "RPBE", "program": "dft", "caution": "Some of these results are doubtful; see the notes after them.", "values": {"volume": 18.91, "a": 12.475, "b": 17.159, "c": 5.654}, "minus_measured": {"volume": 3.0, "a": 1.05, "b": 0.915, "c": 0.167}, "volume_above_measured_percent": 18.9, "vCPU_hours": 0.69, "longest_run": "RPBE relaxation (32 atoms, 16 k-points, 14 steps): 2.2 min on 4 vCPUs (AMD EPYC)", "notes_on_the_results": {"notes": ["Its relaxation moved far from the starting structure, so its bonding may differ from the real crystal's."]}}], "GGAs with dispersion forces": [{"method": "PBE+D3", "program": "dft", "values": {"volume": 16.14, "a": 11.386, "b": 16.422, "c": 5.524}, "minus_measured": {"volume": 0.23, "a": -0.039, "b": 0.178, "c": 0.037}, "volume_above_measured_percent": 1.4, "vCPU_hours": 0.64, "longest_run": "PBE+D3 relaxation (32 atoms, 16 k-points, 10 steps): 89 s on 4 vCPUs (AMD EPYC)"}, {"method": "revPBE+D3", "program": "dft", "values": {"volume": 16.08, "a": 11.372, "b": 16.381, "c": 5.526}, "minus_measured": {"volume": 0.17, "a": -0.053, "b": 0.137, "c": 0.039}, "volume_above_measured_percent": 1.1, "vCPU_hours": 0.51, "longest_run": "revPBE+D3 relaxation (32 atoms, 16 k-points, 10 steps): 87 s on 4 vCPUs (AMD EPYC)"}], "meta-GGAs": [{"method": "r²SCAN", "program": "dft", "values": {"volume": 16.19, "a": 11.482, "b": 16.387, "c": 5.506}, "minus_measured": {"volume": 0.28, "a": 0.057, "b": 0.143, "c": 0.019}, "volume_above_measured_percent": 1.7, "vCPU_hours": 0.74, "longest_run": "r²SCAN single point (32 atoms, 16 k-points, spin-polarised): 52 s on 4 vCPUs (AMD EPYC)"}, {"method": "r²SCAN+D3", "program": "dft", "values": {"volume": 15.82, "a": 11.358, "b": 16.27, "c": 5.48}, "minus_measured": {"volume": -0.09, "a": -0.067, "b": 0.026, "c": -0.007}, "volume_above_measured_percent": -0.6, "vCPU_hours": 1.2, "longest_run": "r²SCAN+D3 single point with band energies (32 atoms, 24 k-points, bands at 33 k-points): 86 s on 16 vCPUs (Intel Xeon)"}, {"method": "r²SCAN+D4", "program": "dft", "values": {"volume": 15.88, "a": 11.376, "b": 16.286, "c": 5.484}, "minus_measured": {"volume": -0.03, "a": -0.049, "b": 0.042, "c": -0.003}, "volume_above_measured_percent": -0.2, "vCPU_hours": 0.66, "longest_run": "r²SCAN+D4 relaxation (32 atoms, 16 k-points, 10 steps): 2.2 min on 4 vCPUs (Intel Xeon Platinum 8488C)"}, {"method": "r²SCAN+rVV10", "program": "dft", "values": {"volume": 15.74, "a": 11.324, "b": 16.244, "c": 5.475}, "minus_measured": {"volume": -0.17, "a": -0.101, "b": 0.0, "c": -0.012}, "volume_above_measured_percent": -1.1, "vCPU_hours": 0.65, "longest_run": "r²SCAN+rVV10 relaxation (32 atoms, 16 k-points, 12 steps): 2.0 min on 4 vCPUs (Intel Xeon 6975P-C)"}], "hybrid functionals": [{"method": "B3LYP", "program": "dft", "values": {"volume": 17.38, "a": 11.881, "b": 16.813, "c": 5.567}, "minus_measured": {"volume": 1.47, "a": 0.456, "b": 0.569, "c": 0.08}, "volume_above_measured_percent": 9.2, "vCPU_hours": 1.5, "longest_run": "B3LYP relaxation (32 atoms, 6 k-points, 10 steps): 91 s on 16 vCPUs (AMD EPYC)"}, {"method": "HSE06", "program": "dft", "values": {"volume": 16.54, "a": 11.674, "b": 16.487, "c": 5.5}, "minus_measured": {"volume": 0.63, "a": 0.249, "b": 0.243, "c": 0.013}, "volume_above_measured_percent": 3.9, "vCPU_hours": 2.0, "longest_run": "HSE06 single point with band energies (32 atoms, 6 k-points, bands at 2 k-points): 1.9 min on 16 vCPUs (Intel Xeon)"}, {"method": "HSE06+D3", "program": "dft", "values": {"volume": 15.54, "a": 11.319, "b": 16.158, "c": 5.437}, "minus_measured": {"volume": -0.37, "a": -0.106, "b": -0.086, "c": -0.05}, "volume_above_measured_percent": -2.3, "vCPU_hours": 1.2, "longest_run": "r²SCAN+rVV10 single point with band energies (32 atoms, 24 k-points, bands at 49 k-points): 2.3 min on 4 vCPUs (Intel Xeon Platinum 8488C)"}, {"method": "HSEsol", "program": "dft", "values": {"volume": 15.71, "a": 11.385, "b": 16.235, "c": 5.441}, "minus_measured": {"volume": -0.2, "a": -0.04, "b": -0.009, "c": -0.046}, "volume_above_measured_percent": -1.2, "vCPU_hours": 6.7, "longest_run": "HSEsol relaxation (32 atoms, 6 k-points, 10 steps): 17 min on 16 vCPUs (Intel Xeon)"}, {"method": "PBE0", "program": "dft", "values": {"volume": 16.49, "a": 11.652, "b": 16.47, "c": 5.498}, "minus_measured": {"volume": 0.58, "a": 0.227, "b": 0.226, "c": 0.011}, "volume_above_measured_percent": 3.6, "vCPU_hours": 2.6, "longest_run": "PBE0 relaxation (32 atoms, 6 k-points, 10 steps): 4.5 min on 16 vCPUs (AMD EPYC)"}, {"method": "r²SCAN0", "program": "dft", "values": {"volume": 15.98, "a": 11.511, "b": 16.263, "c": 5.463}, "minus_measured": {"volume": 0.07, "a": 0.086, "b": 0.019, "c": -0.024}, "volume_above_measured_percent": 0.4, "vCPU_hours": 1.9, "longest_run": "r²SCAN0 relaxation (32 atoms, 6 k-points, 10 steps): 2.9 min on 16 vCPUs (AMD EPYC)"}, {"method": "r²SCANh", "program": "dft", "values": {"volume": 16.11, "a": 11.496, "b": 16.343, "c": 5.488}, "minus_measured": {"volume": 0.2, "a": 0.071, "b": 0.099, "c": 0.001}, "volume_above_measured_percent": 1.3, "vCPU_hours": 1.7, "longest_run": "r²SCANh relaxation (32 atoms, 6 k-points, 8 steps): 2.1 min on 16 vCPUs (Intel Xeon)"}]}}